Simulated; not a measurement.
{"formula": "Ca3Fe2Si3O12", "space_group": "Ia-3d", "property": "heat capacity and entropy", "units": {"heat capacity": "J/(K·mol of atoms)"}, "notes": ["A measured heat capacity is at constant pressure, and so tends to lie above one at constant volume. It also includes any share of the spins and of the conduction electrons.", "The starting structure is a measured one from the Crystallography Open Database, with 80 atoms in the primitive cell.", "The ground states with a U are in r²SCAN+U (U = 2.5 eV on Fe).", "Each ground state has the lowest of a few collinear magnetic orders, which needn't be the real crystal's.", "A method without structure_from relaxed the crystal itself. Its time sums all of its runs on this crystal, with any search of magnetic orders. A method with structure_from starts from that ground state, whose runs its time leaves out, and so does one with relaxed_again_from, which then relaxes the crystal by its own method. Runs on elements and free atoms, which many crystals share, are mostly left out too. Machines differ, so like runs' times can differ severalfold. K-points are counted before symmetry."], "measured": [{"quantity": "heat capacity", "value": 17.59, "conditions": "at 298 K", "source": "assessed by Robie and Hemingway, U.S. Geological Survey Bulletin 2131, 1995"}], "calculated": {"learned potentials": [{"method": "PET-OMat, quasi-harmonic to first order, at constant pressure, on a structure that the potential relaxed and DFT didn't, at 300 K", "program": "the learned potential PET-OMat", "relaxed_again_from": "r²SCAN+U", "calculation": "quasi-harmonic phonons in a learned potential", "values": {"heat capacity": 18.1}, "minus_measured": {"heat capacity": 0.5}, "vCPU_hours": 0.54, "longest_run": "The learned potential PET-OMat, relaxation, and quasi-harmonic phonons in supercells (80-atom unit cell): 1.9 min on 16 vCPUs (Intel Xeon)"}], "GGAs": [{"method": "PBEsol, quasi-harmonic to first order, at constant pressure, with the electrons' part, if any, at 300 K, on the crystal relaxed again in that", "program": "The DFT code; the learned potential PET-OMat", "relaxed_again_from": "r²SCAN+U", "calculation": "quasi-harmonic phonons", "magnetic_order_of_its_ground_state": "antiferromagnetic", "notes": ["Learned potentials only chose its wavevectors and screened its stability."], "values": {"heat capacity": 18.1}, "minus_measured": {"heat capacity": 0.5}, "vCPU_hours": 77, "longest_run": "PBEsol single point (160 atoms, 36 k-points, spin-polarised): 25 min on 16 vCPUs (Intel Xeon)"}], "functionals with a Hubbard U": [{"method": "r²SCAN+U, quasi-harmonic to first order, at constant pressure, with the electrons' part, if any, at 300 K", "program": "The DFT code; the learned potential PET-OMat", "structure_from": "r²SCAN+U", "calculation": "quasi-harmonic phonons", "magnetic_order_of_its_ground_state": "antiferromagnetic", "notes": ["Learned potentials only chose its wavevectors and screened its stability."], "values": {"heat capacity": 17.6}, "minus_measured": {"heat capacity": 0.0}, "vCPU_hours": 42, "longest_run": "r²SCAN+U single point (160 atoms, 12 k-points, spin-polarised): 8.3 min on 16 vCPUs (AMD EPYC)"}]}, "without_a_value": [{"methods": ["quasi-harmonic phonons in a learned potential (potential: PET-MAD)"], "why": "Our set-up doesn't run it: PET-MAD learned from calculations without spin."}, {"methods": ["quasi-harmonic phonons in a learned potential (potential: PET-OMAD)"], "why": "Our set-up doesn't run it: PET-OMAD learned from calculations without spin."}]}